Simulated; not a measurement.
{"formula": "TiOBr", "space_group": "Pmmn", "property": "cell", "units": {"volume": "Å³ per atom", "a": "Å", "b": "Å", "c": "Å"}, "notes": ["The measured volume is a single paper's, mostly at room temperature, and other papers' can differ from it by 1 or 2%.", "A calculated cell leaves out zero-point and thermal expansion, unless its method names them.", "The starting structure is a measured one from the Crystallography Open Database, with 6 atoms in the primitive cell.", "The ground states with a U are in r²SCAN+U+rVV10 (U = 1.4 eV on Ti).", "Each ground state has the lowest of a few collinear magnetic orders, which needn't be the real crystal's.", "A method without structure_from relaxed the crystal itself. Its time sums all of its runs on this crystal, with any search of magnetic orders. A method with structure_from starts from that ground state, whose runs its time leaves out, and so does one with relaxed_again_from, which then relaxes the crystal by its own method. Runs on elements and free atoms, which many crystals share, are mostly left out too. Machines differ, so like runs' times can differ severalfold. K-points are counted before symmetry."], "notes_on_several_methods": [{"methods": ["BLYP", "revPBE", "RPBE", "BEEF-vdW", "vdW-DF2"], "note": "The ground state's runs didn't search the filling of the open d or f shell, so a state of lower energy, perhaps with a gap, may have been missed."}], "caution": "Some of these results are doubtful; see the notes after them.", "measured": [{"quantity": "volume", "value": 18.77, "conditions": "at an unlisted temperature", "source": "Zeitschrift für anorganische und allgemeine Chemie 387, 137, 1972; COD 1523160"}, {"quantity": "a", "value": 3.487, "conditions": "at an unlisted temperature", "source": "Zeitschrift für anorganische und allgemeine Chemie 387, 137, 1972; COD 1523160"}, {"quantity": "b", "value": 3.787, "conditions": "at an unlisted temperature", "source": "Zeitschrift für anorganische und allgemeine Chemie 387, 137, 1972; COD 1523160"}, {"quantity": "c", "value": 8.529, "conditions": "at an unlisted temperature", "source": "Zeitschrift für anorganische und allgemeine Chemie 387, 137, 1972; COD 1523160"}], "calculated": {"the local density approximation": [{"method": "LDA", "program": "our DFT code", "values": {"volume": 16.8, "a": 3.3, "b": 3.96, "c": 7.712}, "minus_measured": {"volume": -1.97, "a": -0.187, "b": 0.173, "c": -0.817}, "volume_above_measured_percent": -10.5, "magnetic_order": "none", "vCPU_hours": 0.19, "longest_run": "Our DFT code, LDA relaxation (6 atoms, 144 k-points, spin-polarised, 11 steps): 19 s on 4 vCPUs (AMD EPYC)"}], "GGAs": [{"method": "BLYP", "program": "our DFT code", "caution": "Some of these results are doubtful; see the notes after them.", "values": {"volume": 34.1}, "minus_measured": {"volume": 15.33}, "volume_above_measured_percent": 81.7, "magnetic_order": "antiferromagnetic", "vCPU_hours": 1.7, "longest_run": "Our DFT code, BLYP relaxation (6 atoms, 336 k-points, 28 steps): 62 s on 4 vCPUs (AMD EPYC)"}, {"method": "PBE", "program": "VASP 6.6.1", "caution": "Some of these results are doubtful; see the notes after them.", "values": {"volume": 21.16, "a": 3.394, "b": 4.101, "c": 9.122}, "minus_measured": {"volume": 2.39, "a": -0.093, "b": 0.314, "c": 0.593}, "volume_above_measured_percent": 12.7, "magnetic_order": "none, undecided"}, {"method": "PBE", "program": "our DFT code", "caution": "Some of these results are doubtful; see the notes after them.", "values": {"volume": 20.93, "a": 3.395, "b": 4.092, "c": 9.041}, "minus_measured": {"volume": 2.16, "a": -0.092, "b": 0.305, "c": 0.512}, "volume_above_measured_percent": 11.5, "magnetic_order": "none", "vCPU_hours": 0.42, "longest_run": "Our DFT code, PBE relaxation (6 atoms, 704 k-points, spin-polarised, 9 steps): 43 s on 16 vCPUs (AMD EPYC)"}, {"method": "PBEsol", "program": "our DFT code", "values": {"volume": 18.25, "a": 3.341, "b": 4.016, "c": 8.162}, "minus_measured": {"volume": -0.52, "a": -0.146, "b": 0.229, "c": -0.367}, "volume_above_measured_percent": -2.8, "magnetic_order": "none", "vCPU_hours": 0.22, "longest_run": "Our DFT code, PBEsol relaxation (6 atoms, 144 k-points, spin-polarised, 11 steps): 20 s on 4 vCPUs (AMD EPYC)"}, {"method": "PBEsol", "program": "VASP 6.6.1", "values": {"volume": 18.17, "a": 3.336, "b": 4.003, "c": 8.165}, "minus_measured": {"volume": -0.6, "a": -0.151, "b": 0.216, "c": -0.364}, "volume_above_measured_percent": -3.2, "magnetic_order": "none"}, {"method": "revPBE", "program": "our DFT code", "caution": "Some of these results are doubtful; see the notes after them.", "values": {"volume": 24.83}, "minus_measured": {"volume": 6.06}, "volume_above_measured_percent": 32.3, "magnetic_order": "antiferromagnetic, too faint to trust", "vCPU_hours": 7.8, "longest_run": "Our DFT code, revPBE relaxation (24 atoms, 72 k-points, spin-polarised, 12 steps): 4.3 min on 16 vCPUs (Intel Xeon)", "notes_on_the_results": {"notes": ["Its relaxed structure has space group P-1."]}}, {"method": "RPBE", "program": "our DFT code", "caution": "Some of these results are doubtful; see the notes after them.", "values": {"volume": 23.02, "a": 3.415, "b": 4.106, "c": 9.851}, "minus_measured": {"volume": 4.25, "a": -0.072, "b": 0.319, "c": 1.322}, "volume_above_measured_percent": 22.6, "magnetic_order": "antiferromagnetic, too faint to trust", "vCPU_hours": 3.7, "longest_run": "Our DFT code, RPBE relaxation (24 atoms, 81 k-points, spin-polarised, 19 steps): 2.8 min on 16 vCPUs (Intel Xeon)"}], "GGAs with dispersion forces": [{"method": "BEEF-vdW", "program": "VASP 6.6.1", "values": {"volume": 20.22, "a": 3.538, "b": 3.856, "c": 8.894}, "minus_measured": {"volume": 1.45, "a": 0.051, "b": 0.069, "c": 0.365}, "volume_above_measured_percent": 7.7, "magnetic_order": "ferromagnetic"}, {"method": "optB86b-vdW", "program": "VASP 6.6.1", "values": {"volume": 17.89, "a": 3.36, "b": 4.02, "c": 7.947}, "minus_measured": {"volume": -0.88, "a": -0.127, "b": 0.233, "c": -0.582}, "volume_above_measured_percent": -4.7, "magnetic_order": "none"}, {"method": "optB88-vdW", "program": "VASP 6.6.1", "values": {"volume": 18.14, "a": 3.377, "b": 4.031, "c": 7.993}, "minus_measured": {"volume": -0.63, "a": -0.11, "b": 0.244, "c": -0.536}, "volume_above_measured_percent": -3.4, "magnetic_order": "none"}, {"method": "PBE+D3", "program": "our DFT code", "values": {"volume": 17.71, "a": 3.35, "b": 4.021, "c": 7.889}, "minus_measured": {"volume": -1.06, "a": -0.137, "b": 0.234, "c": -0.64}, "volume_above_measured_percent": -5.6, "magnetic_order": "none", "vCPU_hours": 0.2, "longest_run": "Our DFT code, PBE+D3 relaxation (6 atoms, 144 k-points, spin-polarised, 10 steps): 13 s on 4 vCPUs (AMD EPYC)"}, {"method": "rev-vdW-DF2", "program": "VASP 6.6.1", "values": {"volume": 17.95, "a": 3.363, "b": 4.02, "c": 7.965}, "minus_measured": {"volume": -0.82, "a": -0.124, "b": 0.233, "c": -0.564}, "volume_above_measured_percent": -4.4, "magnetic_order": "none"}, {"method": "revPBE+D3", "program": "our DFT code", "values": {"volume": 17.29, "a": 3.341, "b": 4.005, "c": 7.755}, "minus_measured": {"volume": -1.48, "a": -0.146, "b": 0.218, "c": -0.774}, "volume_above_measured_percent": -7.9, "magnetic_order": "none", "vCPU_hours": 0.2, "longest_run": "Our DFT code, revPBE+D3 relaxation (6 atoms, 336 k-points, 12 steps): 19 s on 4 vCPUs (AMD EPYC)"}, {"method": "rVV10", "program": "VASP 6.6.1", "values": {"volume": 18.32, "a": 3.401, "b": 4.05, "c": 7.979}, "minus_measured": {"volume": -0.45, "a": -0.086, "b": 0.263, "c": -0.55}, "volume_above_measured_percent": -2.4, "magnetic_order": "none"}, {"method": "vdW-DF-cx", "program": "VASP 6.6.1", "values": {"volume": 17.8, "a": 3.348, "b": 4.01, "c": 7.956}, "minus_measured": {"volume": -0.97, "a": -0.139, "b": 0.223, "c": -0.573}, "volume_above_measured_percent": -5.2, "magnetic_order": "none"}, {"method": "vdW-DF2", "program": "VASP 6.6.1", "values": {"volume": 20.24, "a": 3.608, "b": 3.831, "c": 8.783}, "minus_measured": {"volume": 1.47, "a": 0.121, "b": 0.044, "c": 0.254}, "volume_above_measured_percent": 7.8, "magnetic_order": "antiferromagnetic, undecided"}, {"method": "vdW-DF3-opt2", "program": "VASP 6.6.1", "values": {"volume": 17.76, "a": 3.357, "b": 4.02, "c": 7.894}, "minus_measured": {"volume": -1.01, "a": -0.13, "b": 0.233, "c": -0.635}, "volume_above_measured_percent": -5.4, "magnetic_order": "none"}], "meta-GGAs": [{"method": "LAK", "program": "VASP 6.6.1", "values": {"volume": 19.4, "a": 3.57, "b": 3.781, "c": 8.623}, "minus_measured": {"volume": 0.63, "a": 0.083, "b": -0.006, "c": 0.094}, "volume_above_measured_percent": 3.4, "magnetic_order": "antiferromagnetic"}, {"method": "MS2", "program": "VASP 6.6.1", "values": {"volume": 19.88, "a": 3.514, "b": 3.777, "c": 8.986}, "minus_measured": {"volume": 1.11, "a": 0.027, "b": -0.01, "c": 0.457}, "volume_above_measured_percent": 5.9, "magnetic_order": "antiferromagnetic"}, {"method": "revTPSS", "program": "VASP 6.6.1", "caution": "Some of these results are doubtful; see the notes after them.", "values": {"volume": 22.45, "a": 3.384, "b": 4.081, "c": 9.752}, "minus_measured": {"volume": 3.68, "a": -0.103, "b": 0.294, "c": 1.223}, "volume_above_measured_percent": 19.6, "magnetic_order": "none"}, {"method": "r²SCAN", "program": "our DFT code", "values": {"volume": 19.4, "a": 3.505, "b": 3.773, "c": 8.803}, "minus_measured": {"volume": 0.63, "a": 0.018, "b": -0.014, "c": 0.274}, "volume_above_measured_percent": 3.4, "magnetic_order": "antiferromagnetic", "vCPU_hours": 1.9, "longest_run": "Our DFT code, r²SCAN relaxation (12 atoms, 360 k-points, spin-polarised, 6 steps): 57 s on 16 vCPUs (Intel Xeon)"}, {"method": "r²SCAN", "program": "VASP 6.6.1", "values": {"volume": 19.38, "a": 3.504, "b": 3.772, "c": 8.8}, "minus_measured": {"volume": 0.61, "a": 0.017, "b": -0.015, "c": 0.271}, "volume_above_measured_percent": 3.3, "magnetic_order": "antiferromagnetic"}, {"method": "r²SCAN+D3", "program": "our DFT code", "values": {"volume": 18.59, "a": 3.483, "b": 3.764, "c": 8.509}, "minus_measured": {"volume": -0.18, "a": -0.004, "b": -0.023, "c": -0.02}, "volume_above_measured_percent": -1.0, "magnetic_order": "antiferromagnetic", "vCPU_hours": 1.8, "longest_run": "Our DFT code, r²SCAN+D3 single point with band energies (12 atoms, 400 k-points, bands at 169 k-points, spin-polarised): 30 s on 16 vCPUs (AMD EPYC)"}, {"method": "r²SCAN+D4", "program": "our DFT code", "values": {"volume": 18.87, "a": 3.493, "b": 3.766, "c": 8.61}, "minus_measured": {"volume": 0.1, "a": 0.006, "b": -0.021, "c": 0.081}, "volume_above_measured_percent": 0.5, "magnetic_order": "antiferromagnetic", "vCPU_hours": 2.4, "longest_run": "Our DFT code, r²SCAN+D4 single point with band energies (12 atoms, 400 k-points, bands at 181 k-points, spin-polarised): 70 s on 16 vCPUs (Intel Xeon)"}, {"method": "r²SCAN+rVV10", "program": "our DFT code", "values": {"volume": 18.6, "a": 3.485, "b": 3.765, "c": 8.505}, "minus_measured": {"volume": -0.17, "a": -0.002, "b": -0.022, "c": -0.024}, "volume_above_measured_percent": -0.9, "magnetic_order": "antiferromagnetic", "vCPU_hours": 1.8, "longest_run": "Our DFT code, r²SCAN+rVV10 single point with band energies (12 atoms, 396 k-points, bands at 169 k-points, spin-polarised): 34 s on 16 vCPUs (Intel Xeon)"}, {"method": "SCAN", "program": "VASP 6.6.1", "values": {"volume": 19.27, "a": 3.502, "b": 3.764, "c": 8.772}, "minus_measured": {"volume": 0.5, "a": 0.015, "b": -0.023, "c": 0.243}, "volume_above_measured_percent": 2.7, "magnetic_order": "antiferromagnetic"}], "functionals with a Hubbard U": [{"method": "r²SCAN+U+rVV10", "program": "our DFT code", "values": {"volume": 18.86, "a": 3.522, "b": 3.777, "c": 8.505}, "minus_measured": {"volume": 0.09, "a": 0.035, "b": -0.01, "c": -0.024}, "volume_above_measured_percent": 0.5, "magnetic_order": "antiferromagnetic", "vCPU_hours": 1.4, "longest_run": "Our DFT code, r²SCAN+U+rVV10 search for the lowest filling of the orbitals (6 atoms, 30 k-points, spin-polarised, light settings): 1.7 min on 4 vCPUs (AMD EPYC)"}], "hybrid functionals": [{"method": "B3LYP", "program": "our DFT code", "caution": "Some of these results are doubtful; see the notes after them.", "values": {"volume": 29.56}, "minus_measured": {"volume": 10.79}, "volume_above_measured_percent": 57.5, "magnetic_order": "antiferromagnetic, undecided", "vCPU_hours": 8.2, "longest_run": "Our DFT code, B3LYP relaxation (12 atoms, 54 k-points, spin-polarised, 18 steps): 12 min on 16 vCPUs (Intel Xeon)"}, {"method": "HSE06", "program": "our DFT code", "values": {"volume": 21.0, "a": 3.514, "b": 3.775, "c": 9.498}, "minus_measured": {"volume": 2.23, "a": 0.027, "b": -0.012, "c": 0.969}, "volume_above_measured_percent": 11.9, "magnetic_order": "antiferromagnetic, undecided", "vCPU_hours": 5.4, "longest_run": "Our DFT code, HSE06 relaxation (12 atoms, 54 k-points, spin-polarised, 9 steps): 3.6 min on 16 vCPUs (AMD EPYC)"}, {"method": "HSE06+D3", "program": "our DFT code", "values": {"volume": 18.07, "a": 3.464, "b": 3.749, "c": 8.349}, "minus_measured": {"volume": -0.7, "a": -0.023, "b": -0.038, "c": -0.18}, "volume_above_measured_percent": -3.7, "magnetic_order": "antiferromagnetic", "vCPU_hours": 4.2, "longest_run": "Our DFT code, HSE06+D3 single point (12 atoms, 54 k-points, spin-polarised): 2.5 min on 16 vCPUs (Intel Xeon)"}, {"method": "HSEsol", "program": "our DFT code", "values": {"volume": 19.13, "a": 3.468, "b": 3.751, "c": 8.827}, "minus_measured": {"volume": 0.36, "a": -0.019, "b": -0.036, "c": 0.298}, "volume_above_measured_percent": 1.9, "magnetic_order": "antiferromagnetic", "vCPU_hours": 9.8, "longest_run": "Our DFT code, HSEsol relaxation (12 atoms, 54 k-points, spin-polarised, 6 steps): 14 min on 16 vCPUs (Intel Xeon)"}, {"method": "PBE0", "program": "our DFT code", "values": {"volume": 20.95, "a": 3.515, "b": 3.774, "c": 9.477}, "minus_measured": {"volume": 2.18, "a": 0.028, "b": -0.013, "c": 0.948}, "volume_above_measured_percent": 11.6, "magnetic_order": "antiferromagnetic, undecided", "vCPU_hours": 6.2, "longest_run": "Our DFT code, PBE0 relaxation (12 atoms, 54 k-points, spin-polarised, 11 steps): 4.8 min on 16 vCPUs (AMD EPYC)"}, {"method": "r²SCAN0", "program": "our DFT code", "values": {"volume": 19.38, "a": 3.514, "b": 3.763, "c": 8.794}, "minus_measured": {"volume": 0.61, "a": 0.027, "b": -0.024, "c": 0.265}, "volume_above_measured_percent": 3.2, "magnetic_order": "antiferromagnetic", "vCPU_hours": 5.3, "longest_run": "Our DFT code, r²SCAN0 single point (12 atoms, 54 k-points, spin-polarised): 3.4 min on 16 vCPUs (AMD EPYC)"}, {"method": "r²SCANh", "program": "our DFT code", "values": {"volume": 19.41, "a": 3.513, "b": 3.768, "c": 8.796}, "minus_measured": {"volume": 0.64, "a": 0.026, "b": -0.019, "c": 0.267}, "volume_above_measured_percent": 3.4, "magnetic_order": "antiferromagnetic", "vCPU_hours": 4.9, "longest_run": "Our DFT code, r²SCANh single point (12 atoms, 54 k-points, spin-polarised): 3.9 min on 16 vCPUs (AMD EPYC)"}]}, "without_a_value": [{"methods": ["AM05 in VASP", "r²SCAN in ABINIT"], "why": "It gave no result. The electrons did not reach self-consistency."}, {"methods": ["r²SCAN-L in VASP"], "why": "Our set-up doesn't run it."}, {"methods": ["OFR2 in VASP"], "why": "Our set-up doesn't run it."}], "notes_on_the_results": {"notes_on_several_methods": [{"methods": ["BLYP", "PBE", "RPBE", "revTPSS", "B3LYP"], "note": "Its relaxation moved far from the starting structure, so its bonding may differ from the real crystal's."}, {"methods": ["BLYP", "revPBE", "RPBE", "B3LYP"], "note": "Its layers, chains or molecules are all but unbound in this functional, so its volume probably depends on where the relaxation stopped."}]}}